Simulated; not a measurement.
{"formula": "FePt", "space_group": "P4/mmm", "property": "magnetic order and moments", "units": {"net spin moment": "μB per formula unit", "spin moment of Fe": "μB"}, "notes": ["A real order can be non-collinear, or repeat over a longer distance than any of the few arrangements that are calculated.", "A measured moment includes the orbital part, which a calculation without spin–orbit coupling leaves out.", "An ordered moment that is measured by neutrons includes the orbital part, and in an antiferromagnet is lowered by zero-point fluctuations of the spins, while a calculated one is the spin within a sphere.", "An atom's calculated moment is the spin within a sphere whose radius is about 0.4 of its shortest bond. That isn't what is measured: in an ionic crystal it leaves out part of the ion's spin, a tenth in one test. So no difference from a measured moment is worked out.", "The measured volume is a single paper's, mostly at room temperature, and other papers' can differ from it by 1 or 2%.", "A ground state's magnetic order is among collinear orders.", "A ground state's net spin moment is of the spins alone.", "A ground state's spin moment of Fe is of the spin within an atomic sphere.", "A hybrid's magnetic order is among a few collinear orders from r²SCAN's search.", "The starting structure is a measured one from the Crystallography Open Database, with 2 atoms in the primitive cell.", "Each ground state has the lowest of a few collinear magnetic orders, which needn't be the real crystal's.", "A method without structure_from relaxed the crystal itself. Its time sums all of its runs on this crystal, with any search of magnetic orders. A method with structure_from starts from that ground state, whose runs its time leaves out, and so does one with relaxed_again_from, which then relaxes the crystal by its own method. Runs on elements and free atoms, which many crystals share, are mostly left out too. Machines differ, so like runs' times can differ severalfold. K-points are counted before symmetry."], "measured": [{"quantity": "magnetic order", "value": "ferromagnetic", "source": "quoted by Sternik et al., arXiv:1501.05550, 2015"}, {"quantity": "net moment", "value": 3.4, "source": "quoted by Shick and Mryasov, arXiv:cond-mat/0210157, 2002"}, {"quantity": "ordered moment of Fe", "value": 2.8, "conditions": "by neutron diffraction, on a bulk sample", "source": "quoted by Imada et al., Applied Physics Letters, 2007"}], "calculated": {"the local density approximation": [{"method": "LDA", "program": "our DFT code", "qualified_as": {"net spin moment": "in its own antiferromagnetic order"}, "values": {"magnetic order": "antiferromagnetic", "net spin moment": 0.0, "spin moment of Fe": 2.68}, "minus_measured": {"net spin moment": -3.4}, "volume_above_measured_percent": -5.8, "vCPU_hours": 0.5, "longest_run": "Our DFT code, LDA relaxation (2 atoms, 7,776 k-points, spin-polarised, 5 steps): 69 s on 4 vCPUs (Intel Xeon)"}], "GGAs": [{"method": "AM05", "program": "VASP 6.6.1", "qualified_as": {"net spin moment": "in its own antiferromagnetic order"}, "values": {"magnetic order": "antiferromagnetic", "net spin moment": 0.0, "spin moment of Fe": 2.87}, "minus_measured": {"net spin moment": -3.4}, "volume_above_measured_percent": -3.2}, {"method": "BLYP", "program": "our DFT code", "values": {"magnetic order": "ferromagnetic", "net spin moment": 3.31, "spin moment of Fe": 3.0}, "minus_measured": {"net spin moment": -0.09}, "volume_above_measured_percent": 7.9, "vCPU_hours": 0.9, "longest_run": "Our DFT code, BLYP relaxation (2 atoms, 6,936 k-points, spin-polarised, 5 steps): 2.5 min on 4 vCPUs (Intel Xeon)"}, {"method": "PBE", "program": "VASP 6.6.1", "qualified_as": {"magnetic order": "undecided"}, "values": {"magnetic order": "ferromagnetic", "net spin moment": 3.28, "spin moment of Fe": 2.97}, "minus_measured": {"net spin moment": -0.12}, "volume_above_measured_percent": 2.2}, {"method": "PBE", "program": "our DFT code", "qualified_as": {"magnetic order": "undecided"}, "values": {"magnetic order": "ferromagnetic", "net spin moment": 3.3, "spin moment of Fe": 2.98}, "minus_measured": {"net spin moment": -0.1}, "volume_above_measured_percent": 2.3, "vCPU_hours": 0.96, "longest_run": "Our DFT code, PBE relaxation (4 atoms, 3,888 k-points, spin-polarised, 5 steps): 93 s on 16 vCPUs (Intel Xeon)"}, {"method": "PBEsol", "program": "our DFT code", "qualified_as": {"net spin moment": "in its own antiferromagnetic order"}, "values": {"magnetic order": "antiferromagnetic", "net spin moment": 0.0, "spin moment of Fe": 2.89}, "minus_measured": {"net spin moment": -3.4}, "volume_above_measured_percent": -2.7, "vCPU_hours": 0.64, "longest_run": "Our DFT code, PBEsol relaxation (2 atoms, 3,042 k-points, spin-polarised, 5 steps): 71 s on 4 vCPUs (Intel Xeon)"}, {"method": "PBEsol", "program": "VASP 6.6.1", "qualified_as": {"net spin moment": "in its own antiferromagnetic order"}, "values": {"magnetic order": "antiferromagnetic", "net spin moment": 0.0, "spin moment of Fe": 2.89}, "minus_measured": {"net spin moment": -3.4}, "volume_above_measured_percent": -2.6}, {"method": "revPBE", "program": "our DFT code", "values": {"magnetic order": "ferromagnetic", "net spin moment": 3.35, "spin moment of Fe": 3.05}, "minus_measured": {"net spin moment": -0.05}, "volume_above_measured_percent": 4.2, "vCPU_hours": 0.53, "longest_run": "Our DFT code, revPBE relaxation (2 atoms, 6,936 k-points, spin-polarised, 4 steps): 67 s on 4 vCPUs (Intel Xeon)"}, {"method": "RPBE", "program": "our DFT code", "values": {"magnetic order": "ferromagnetic", "net spin moment": 3.38, "spin moment of Fe": 3.07}, "minus_measured": {"net spin moment": -0.02}, "volume_above_measured_percent": 4.9, "vCPU_hours": 0.7, "longest_run": "Our DFT code, RPBE relaxation (8 atoms, 392 k-points, spin-polarised, 5 steps): 2.7 min on 4 vCPUs (Intel Xeon)"}], "GGAs with dispersion forces": [{"method": "BEEF-vdW", "program": "VASP 6.6.1", "values": {"magnetic order": "ferromagnetic", "net spin moment": 3.38, "spin moment of Fe": 3.07}, "minus_measured": {"net spin moment": -0.02}, "volume_above_measured_percent": 4.5}, {"method": "optB86b-vdW", "program": "VASP 6.6.1", "qualified_as": {"magnetic order": "undecided", "net spin moment": "in its own antiferromagnetic order"}, "values": {"magnetic order": "antiferromagnetic", "net spin moment": 0.0, "spin moment of Fe": 2.95}, "minus_measured": {"net spin moment": -3.4}, "volume_above_measured_percent": -0.4}, {"method": "optB88-vdW", "program": "VASP 6.6.1", "qualified_as": {"magnetic order": "undecided"}, "values": {"magnetic order": "ferromagnetic", "net spin moment": 3.25, "spin moment of Fe": 2.94}, "minus_measured": {"net spin moment": -0.15}, "volume_above_measured_percent": 2.2}, {"method": "PBE+D3", "program": "our DFT code", "qualified_as": {"net spin moment": "in its own antiferromagnetic order"}, "values": {"magnetic order": "antiferromagnetic", "net spin moment": 0.0, "spin moment of Fe": 2.94}, "minus_measured": {"net spin moment": -3.4}, "volume_above_measured_percent": -1.3, "vCPU_hours": 0.82, "longest_run": "Our DFT code, PBE+D3 relaxation (2 atoms, 7,776 k-points, spin-polarised, 5 steps): 2.0 min on 4 vCPUs (Intel Xeon)"}, {"method": "rev-vdW-DF2", "program": "VASP 6.6.1", "qualified_as": {"magnetic order": "undecided", "net spin moment": "in its own antiferromagnetic order"}, "values": {"magnetic order": "antiferromagnetic", "net spin moment": 0.0, "spin moment of Fe": 2.94}, "minus_measured": {"net spin moment": -3.4}, "volume_above_measured_percent": -0.1}, {"method": "revPBE+D3", "program": "our DFT code", "qualified_as": {"magnetic order": "undecided", "net spin moment": "in its own antiferromagnetic order"}, "values": {"magnetic order": "antiferromagnetic", "net spin moment": 0.0, "spin moment of Fe": 2.94}, "minus_measured": {"net spin moment": -3.4}, "volume_above_measured_percent": -2.4, "vCPU_hours": 0.81, "longest_run": "Our DFT code, revPBE+D3 relaxation (2 atoms, 7,776 k-points, spin-polarised, 5 steps): 2.0 min on 4 vCPUs (Intel Xeon)"}, {"method": "rVV10", "program": "VASP 6.6.1", "values": {"magnetic order": "ferromagnetic", "net spin moment": 3.25, "spin moment of Fe": 2.93}, "minus_measured": {"net spin moment": -0.15}, "volume_above_measured_percent": 4.7}, {"method": "vdW-DF-cx", "program": "VASP 6.6.1", "qualified_as": {"net spin moment": "in its own antiferromagnetic order"}, "values": {"magnetic order": "antiferromagnetic", "net spin moment": 0.0, "spin moment of Fe": 2.93}, "minus_measured": {"net spin moment": -3.4}, "volume_above_measured_percent": -1.7}, {"method": "vdW-DF2", "program": "VASP 6.6.1", "values": {"magnetic order": "ferromagnetic", "net spin moment": 3.32, "spin moment of Fe": 3.01}, "minus_measured": {"net spin moment": -0.08}, "volume_above_measured_percent": 11.7}, {"method": "vdW-DF3-opt2", "program": "VASP 6.6.1", "qualified_as": {"magnetic order": "undecided", "net spin moment": "in its own antiferromagnetic order"}, "values": {"magnetic order": "antiferromagnetic", "net spin moment": 0.0, "spin moment of Fe": 2.92}, "minus_measured": {"net spin moment": -3.4}, "volume_above_measured_percent": -0.5}], "meta-GGAs": [{"method": "LAK", "program": "VASP 6.6.1", "values": {"magnetic order": "ferromagnetic", "net spin moment": 3.65, "spin moment of Fe": 3.42}, "minus_measured": {"net spin moment": 0.25}, "volume_above_measured_percent": 6.3}, {"method": "MS2", "program": "VASP 6.6.1", "qualified_as": {"net spin moment": "in its own antiferromagnetic order"}, "notes": ["In our tests on magnetic metals, MS2's runs in VASP on one structure settled in states up to 0.17 eV per atom apart."], "values": {"magnetic order": "antiferromagnetic", "net spin moment": 0.0, "spin moment of Fe": 3.09}, "minus_measured": {"net spin moment": -3.4}, "volume_above_measured_percent": -1.4}, {"method": "OFR2", "program": "VASP 6.6.1", "qualified_as": {"magnetic order": "undecided", "net spin moment": "in its own antiferromagnetic order"}, "values": {"magnetic order": "antiferromagnetic", "net spin moment": 0.0, "spin moment of Fe": 3.06}, "minus_measured": {"net spin moment": -3.4}, "volume_above_measured_percent": -1.3}, {"method": "revTPSS", "program": "VASP 6.6.1", "qualified_as": {"magnetic order": "undecided"}, "values": {"magnetic order": "ferromagnetic", "net spin moment": 3.3, "spin moment of Fe": 2.99}, "minus_measured": {"net spin moment": -0.1}, "volume_above_measured_percent": -1.7}, {"method": "r²SCAN", "program": "our DFT code", "notes": ["In our tests r²SCAN made most magnetic metals' net moments too large, a few by over half. A weak moment can be several times too large, and even a large one may not be real."], "values": {"magnetic order": "ferromagnetic", "net spin moment": 3.56, "spin moment of Fe": 3.29}, "minus_measured": {"net spin moment": 0.16}, "volume_above_measured_percent": 1.5, "vCPU_hours": 1.2, "H100_GPU_hours": 0.00093, "longest_run": "Our DFT code, r²SCAN relaxation (4 atoms, 640 k-points, spin-polarised, 8 steps): 2.2 min on 4 vCPUs (Intel Xeon)"}, {"method": "r²SCAN", "program": "VASP 6.6.1", "notes": ["In our tests r²SCAN made most magnetic metals' net moments too large, a few by over half. A weak moment can be several times too large, and even a large one may not be real."], "values": {"magnetic order": "ferromagnetic", "net spin moment": 3.58, "spin moment of Fe": 3.3}, "minus_measured": {"net spin moment": 0.18}, "volume_above_measured_percent": 1.5}, {"method": "r²SCAN", "program": "ABINIT 10.8.3", "notes": ["In our tests r²SCAN made most magnetic metals' net moments too large, a few by over half. A weak moment can be several times too large, and even a large one may not be real."], "values": {"magnetic order": "ferromagnetic", "net spin moment": 3.6, "spin moment of Fe": 3.31}, "minus_measured": {"net spin moment": 0.2}, "volume_above_measured_percent": 1.9}, {"method": "r²SCAN+D3", "program": "our DFT code", "notes": ["In our tests, without D3, r²SCAN made most magnetic metals' net moments too large, a few by over half. A weak moment can be several times too large, and even a large one may not be real."], "values": {"magnetic order": "ferromagnetic", "net spin moment": 3.54, "spin moment of Fe": 3.27}, "minus_measured": {"net spin moment": 0.14}, "volume_above_measured_percent": 0.1, "vCPU_hours": 1.1, "longest_run": "Our DFT code, r²SCAN+D3 relaxation (4 atoms, 686 k-points, spin-polarised, 6 steps): 1.8 min on 4 vCPUs (Intel Xeon)"}, {"method": "r²SCAN+D4", "program": "our DFT code", "notes": ["In our tests, without D4, r²SCAN made most magnetic metals' net moments too large, a few by over half. A weak moment can be several times too large, and even a large one may not be real."], "values": {"magnetic order": "ferromagnetic", "net spin moment": 3.55, "spin moment of Fe": 3.28}, "minus_measured": {"net spin moment": 0.15}, "volume_above_measured_percent": 0.7, "vCPU_hours": 0.92, "longest_run": "Our DFT code, r²SCAN+D4 relaxation (4 atoms, 686 k-points, spin-polarised, 6 steps): 1.9 min on 4 vCPUs (Intel Xeon)"}, {"method": "r²SCAN+rVV10", "program": "our DFT code", "notes": ["In our tests, without rVV10, r²SCAN made most magnetic metals' net moments too large, a few by over half. A weak moment can be several times too large, and even a large one may not be real."], "values": {"magnetic order": "ferromagnetic", "net spin moment": 3.55, "spin moment of Fe": 3.27}, "minus_measured": {"net spin moment": 0.15}, "volume_above_measured_percent": 0.3, "vCPU_hours": 1.2, "longest_run": "Our DFT code, r²SCAN+rVV10 relaxation (4 atoms, 686 k-points, spin-polarised, 6 steps): 74 s on 4 vCPUs (Intel Xeon)"}], "hybrid functionals": [{"method": "B3LYP", "program": "our DFT code", "qualified_as": {"magnetic order": "undecided"}, "notes": ["In a magnetic alloy or element, B3LYP has several states of the d orbitals, and one of lower symmetry may lie below this one. In our tests in HSE06 one did in four of eight such metals, by 0.04 to 0.21 eV per atom. Opposed spins can themselves lower the symmetry and reach such a state, so the difference between the two orders may be off by as much."], "values": {"magnetic order": "ferromagnetic", "net spin moment": 3.62, "spin moment of Fe": 3.41}, "minus_measured": {"net spin moment": 0.22}, "volume_above_measured_percent": 7.5, "vCPU_hours": 19, "H100_GPU_hours": 0.00093, "longest_run": "Our DFT code, B3LYP relaxation (4 atoms, 972 k-points, spin-polarised, 5 steps): 24 min on 16 vCPUs (Intel Xeon)"}, {"method": "HSE06", "program": "our DFT code", "qualified_as": {"magnetic order": "undecided", "net spin moment": "in its own antiferromagnetic order"}, "notes": ["In a magnetic alloy or element, HSE06 has several states of the d orbitals, and one of lower symmetry may lie below this one. In our tests in HSE06 one did in four of eight such metals, by 0.04 to 0.21 eV per atom. Opposed spins can themselves lower the symmetry and reach such a state, so the difference between the two orders may be off by as much."], "values": {"magnetic order": "antiferromagnetic", "net spin moment": 0.0, "spin moment of Fe": 3.53}, "minus_measured": {"net spin moment": -3.4}, "volume_above_measured_percent": 4.0, "vCPU_hours": 12, "H100_GPU_hours": 0.00093, "longest_run": "Our DFT code, HSE06 relaxation (4 atoms, 972 k-points, spin-polarised, 5 steps): 19 min on 16 vCPUs (Intel Xeon)"}, {"method": "HSE06+D3", "program": "our DFT code", "qualified_as": {"magnetic order": "undecided"}, "notes": ["In a magnetic alloy or element, HSE06+D3 has several states of the d orbitals, and one of lower symmetry may lie below this one. In our tests in HSE06 one did in four of eight such metals, by 0.04 to 0.21 eV per atom. Opposed spins can themselves lower the symmetry and reach such a state, so the difference between the two orders may be off by as much."], "values": {"magnetic order": "ferromagnetic", "net spin moment": 3.64, "spin moment of Fe": 3.46}, "minus_measured": {"net spin moment": 0.24}, "volume_above_measured_percent": -0.6, "vCPU_hours": 15, "longest_run": "Our DFT code, HSE06+D3 relaxation (2 atoms, 1,944 k-points, spin-polarised, 4 steps): 18 min on 16 vCPUs (AMD EPYC)"}, {"method": "HSEsol", "program": "our DFT code", "qualified_as": {"magnetic order": "undecided"}, "notes": ["In a magnetic alloy or element, HSEsol has several states of the d orbitals, and one of lower symmetry may lie below this one. In our tests in HSE06 one did in four of eight such metals, by 0.04 to 0.21 eV per atom. Opposed spins can themselves lower the symmetry and reach such a state, so the difference between the two orders may be off by as much."], "values": {"magnetic order": "ferromagnetic", "net spin moment": 3.68, "spin moment of Fe": 3.48}, "minus_measured": {"net spin moment": 0.28}, "volume_above_measured_percent": 0.3, "vCPU_hours": 9.0, "H100_GPU_hours": 0.00093, "longest_run": "Our DFT code, HSEsol relaxation (4 atoms, 972 k-points, spin-polarised, 5 steps): 12 min on 16 vCPUs (Intel Xeon)"}, {"method": "PBE0", "program": "our DFT code", "qualified_as": {"magnetic order": "undecided", "net spin moment": "in its own antiferromagnetic order"}, "notes": ["In a magnetic alloy or element, PBE0 has several states of the d orbitals, and one of lower symmetry may lie below this one. In our tests in HSE06 one did in four of eight such metals, by 0.04 to 0.21 eV per atom. Opposed spins can themselves lower the symmetry and reach such a state, so the difference between the two orders may be off by as much."], "values": {"magnetic order": "antiferromagnetic", "net spin moment": 0.0, "spin moment of Fe": 3.52}, "minus_measured": {"net spin moment": -3.4}, "volume_above_measured_percent": 4.1, "vCPU_hours": 16, "H100_GPU_hours": 0.00093, "longest_run": "Our DFT code, PBE0 relaxation (4 atoms, 972 k-points, spin-polarised, 5 steps): 14 min on 16 vCPUs (AMD EPYC)"}, {"method": "r²SCAN0", "program": "our DFT code", "qualified_as": {"magnetic order": "undecided", "net spin moment": "in its own antiferromagnetic order"}, "notes": ["In a magnetic alloy or element, r²SCAN0 has several states of the d orbitals, and one of lower symmetry may lie below this one. In our tests in HSE06 one did in four of eight such metals, by 0.04 to 0.21 eV per atom. Opposed spins can themselves lower the symmetry and reach such a state, so the difference between the two orders may be off by as much."], "values": {"magnetic order": "antiferromagnetic", "net spin moment": 0.0, "spin moment of Fe": 3.59}, "minus_measured": {"net spin moment": -3.4}, "volume_above_measured_percent": 4.0, "vCPU_hours": 23, "H100_GPU_hours": 0.00093, "longest_run": "Our DFT code, r²SCAN0 single point (4 atoms, 972 k-points, spin-polarised): 27 min on 16 vCPUs (Intel Xeon)"}, {"method": "r²SCANh", "program": "our DFT code", "qualified_as": {"magnetic order": "undecided"}, "notes": ["In a magnetic alloy or element, r²SCANh has several states of the d orbitals, and one of lower symmetry may lie below this one. In our tests in HSE06 one did in four of eight such metals, by 0.04 to 0.21 eV per atom. Opposed spins can themselves lower the symmetry and reach such a state, so the difference between the two orders may be off by as much."], "values": {"magnetic order": "ferromagnetic", "net spin moment": 3.65, "spin moment of Fe": 3.44}, "minus_measured": {"net spin moment": 0.25}, "volume_above_measured_percent": 1.8, "vCPU_hours": 14, "H100_GPU_hours": 0.00093, "longest_run": "Our DFT code, r²SCANh relaxation (2 atoms, 1,944 k-points, spin-polarised, 4 steps): 22 min on 16 vCPUs (Intel Xeon)"}]}, "without_a_value": [{"methods": ["PBE+U in our DFT code"], "why": "Our set-up doesn't run it: PBE+U's Hubbard U and elements' energies were fitted to oxides, and don't hold in an alloy."}, {"methods": ["SCAN in VASP"], "why": "Our set-up doesn't run it."}, {"methods": ["r²SCAN-L in VASP"], "why": "It gave no result. The electrons settled in another state when the bands were calculated."}]}